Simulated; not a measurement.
{"formula": "LiCl", "space_group": "Fm-3m", "property": "cell", "units": {"volume": "Å³ per atom", "a": "Å"}, "notes": ["The measured volume is a single paper's, mostly at room temperature, and other papers' can differ from it by 1 or 2%.", "A calculated cell leaves out zero-point and thermal expansion, unless its method names them.", "The starting structure is a measured one from the Crystallography Open Database, with 2 atoms in the primitive cell.", "A method without structure_from relaxed the crystal itself. Its time sums all of its runs on this crystal, with any search of magnetic orders. A method with structure_from starts from that ground state, whose runs its time leaves out, and so does one with relaxed_again_from, which then relaxes the crystal by its own method. Runs on elements and free atoms, which many crystals share, are mostly left out too. Machines differ, so like runs' times can differ severalfold. K-points are counted before symmetry."], "measured": [{"quantity": "volume", "value": 17.0, "conditions": "at an unlisted temperature", "source": "Physikalische Zeitschrift 24, 209, 1923; COD 1010326", "remark": "Cells that old were often given in kX units, and so may be 0.2% too short."}, {"quantity": "a", "value": 5.143, "conditions": "at an unlisted temperature", "source": "Physikalische Zeitschrift 24, 209, 1923; COD 1010326"}], "calculated": {"learned potentials": [{"method": "MACE-MPA-0 (a learned potential that was trained on PBE), at its own relaxed structure and not DFT's", "program": "UPET 0.3.1; MACE 0.3.16; ASE 3.30", "calculation": "a look by learned potentials", "values": {"volume": 17.41}, "minus_measured": {"volume": 0.41}, "vCPU_hours": 0.16, "longest_run": "The learned potentials MACE-MPA-0, PET-MAD, PET-OMat and PET-OMATPES, relaxation in each (4 atoms): 31 s on 4 vCPUs (AMD EPYC)", "time_is_shared_with": ["PET-MAD", "PET-OMATPES", "PET-OMat"]}, {"method": "PET-MAD (a learned potential that was trained on r²SCAN), at its own relaxed structure and not DFT's", "program": "UPET 0.3.1; MACE 0.3.16; ASE 3.30", "calculation": "a look by learned potentials", "values": {"volume": 16.78}, "minus_measured": {"volume": -0.22}, "vCPU_hours": 0.16, "longest_run": "The learned potentials MACE-MPA-0, PET-MAD, PET-OMat and PET-OMATPES, relaxation in each (4 atoms): 31 s on 4 vCPUs (AMD EPYC)", "time_is_shared_with": ["PET-OMATPES", "PET-OMat", "MACE-MPA-0"]}, {"method": "PET-OMat (a learned potential that was trained on PBE), at its own relaxed structure and not DFT's", "program": "UPET 0.3.1; MACE 0.3.16; ASE 3.30", "calculation": "a look by learned potentials", "values": {"volume": 17.0}, "minus_measured": {"volume": 0.0}, "vCPU_hours": 0.16, "longest_run": "The learned potentials MACE-MPA-0, PET-MAD, PET-OMat and PET-OMATPES, relaxation in each (4 atoms): 31 s on 4 vCPUs (AMD EPYC)", "time_is_shared_with": ["PET-MAD", "PET-OMATPES", "MACE-MPA-0"]}, {"method": "PET-OMATPES (a learned potential that was trained on r²SCAN), at its own relaxed structure and not DFT's", "program": "UPET 0.3.1; MACE 0.3.16; ASE 3.30", "calculation": "a look by learned potentials", "values": {"volume": 16.46}, "minus_measured": {"volume": -0.54}, "vCPU_hours": 0.16, "longest_run": "The learned potentials MACE-MPA-0, PET-MAD, PET-OMat and PET-OMATPES, relaxation in each (4 atoms): 31 s on 4 vCPUs (AMD EPYC)", "time_is_shared_with": ["PET-MAD", "PET-OMat", "MACE-MPA-0"]}], "the local density approximation": [{"method": "LDA", "program": "our DFT code", "values": {"volume": 15.29, "a": 4.964}, "minus_measured": {"volume": -1.71, "a": -0.179}, "volume_above_measured_percent": -10.1, "vCPU_hours": 0.012, "longest_run": "Our DFT code, LDA relaxation (2 atoms, 7×7×7 k-mesh, 5 steps): 4 s on 4 vCPUs (Intel Xeon)"}], "GGAs": [{"method": "AM05", "program": "VASP 6.6.1", "values": {"volume": 16.79, "a": 5.121}, "minus_measured": {"volume": -0.21, "a": -0.022}, "volume_above_measured_percent": -1.3}, {"method": "BLYP", "program": "our DFT code", "values": {"volume": 17.89, "a": 5.231}, "minus_measured": {"volume": 0.89, "a": 0.088}, "volume_above_measured_percent": 5.2, "vCPU_hours": 0.014, "longest_run": "Our DFT code, BLYP relaxation (2 atoms, 7×7×7 k-mesh, 5 steps): 5 s on 4 vCPUs (Intel Xeon)"}, {"method": "PBE", "program": "VASP 6.6.1", "values": {"volume": 17.11, "a": 5.154}, "minus_measured": {"volume": 0.11, "a": 0.011}, "volume_above_measured_percent": 0.6}, {"method": "PBE", "program": "our DFT code", "values": {"volume": 17.08, "a": 5.15}, "minus_measured": {"volume": 0.08, "a": 0.007}, "volume_above_measured_percent": 0.4, "vCPU_hours": 0.0056, "longest_run": "Our DFT code, PBE single point (2 atoms, 7×7×7 k-mesh, spin-polarised): 1 s on 4 vCPUs (Intel Xeon)"}, {"method": "PBEsol", "program": "our DFT code", "values": {"volume": 16.23, "a": 5.063}, "minus_measured": {"volume": -0.77, "a": -0.08}, "volume_above_measured_percent": -4.6, "vCPU_hours": 0.019, "longest_run": "Our DFT code, PBEsol relaxation (2 atoms, 7×7×7 k-mesh, 4 steps): 5 s on 4 vCPUs (Intel Xeon)"}, {"method": "PBEsol", "program": "VASP 6.6.1", "values": {"volume": 16.23, "a": 5.064}, "minus_measured": {"volume": -0.77, "a": -0.079}, "volume_above_measured_percent": -4.5}, {"method": "revPBE", "program": "our DFT code", "values": {"volume": 18.04, "a": 5.246}, "minus_measured": {"volume": 1.04, "a": 0.103}, "volume_above_measured_percent": 6.1, "vCPU_hours": 0.013, "longest_run": "Our DFT code, revPBE relaxation (2 atoms, 7×7×7 k-mesh, 5 steps): 5 s on 4 vCPUs (Intel Xeon)"}, {"method": "RPBE", "program": "our DFT code", "values": {"volume": 18.18, "a": 5.259}, "minus_measured": {"volume": 1.18, "a": 0.116}, "volume_above_measured_percent": 6.9, "vCPU_hours": 0.018, "longest_run": "Our DFT code, RPBE relaxation (2 atoms, 7×7×7 k-mesh, 5 steps): 8 s on 4 vCPUs (Intel Xeon)"}, {"method": "PBEsol, at 300 K with vibrations, on the crystal relaxed again in that", "program": "Our DFT code; the learned potential PET-OMAD; the learned potential PET-MAD; the learned potential PET-OMat", "relaxed_again_from": "r²SCAN", "calculation": "quasi-harmonic phonons", "notes": ["Learned potentials only chose its wavevectors and screened its stability."], "values": {"volume": 17.03}, "details": {"volume": "and 16.23 without them"}, "minus_measured": {"volume": 0.03}, "vCPU_hours": 0.13, "longest_run": "Our DFT code, PBEsol single point (8 atoms, 84 k-points): 13 s on 4 vCPUs (Intel Xeon)"}], "GGAs with dispersion forces": [{"method": "BEEF-vdW", "program": "VASP 6.6.1", "values": {"volume": 17.06, "a": 5.149}, "minus_measured": {"volume": 0.06, "a": 0.006}, "volume_above_measured_percent": 0.3}, {"method": "optB86b-vdW", "program": "VASP 6.6.1", "values": {"volume": 16.54, "a": 5.096}, "minus_measured": {"volume": -0.46, "a": -0.047}, "volume_above_measured_percent": -2.7}, {"method": "optB88-vdW", "program": "VASP 6.6.1", "values": {"volume": 16.63, "a": 5.105}, "minus_measured": {"volume": -0.37, "a": -0.038}, "volume_above_measured_percent": -2.2}, {"method": "PBE+D3", "program": "our DFT code", "values": {"volume": 15.97, "a": 5.036}, "minus_measured": {"volume": -1.03, "a": -0.107}, "volume_above_measured_percent": -6.1, "vCPU_hours": 0.0078, "longest_run": "Our DFT code, PBE+D3 relaxation (2 atoms, 7×7×7 k-mesh, 5 steps): 2 s on 4 vCPUs (Intel Xeon)"}, {"method": "rev-vdW-DF2", "program": "VASP 6.6.1", "values": {"volume": 16.58, "a": 5.1}, "minus_measured": {"volume": -0.42, "a": -0.043}, "volume_above_measured_percent": -2.5}, {"method": "revPBE+D3", "program": "our DFT code", "values": {"volume": 15.69, "a": 5.007}, "minus_measured": {"volume": -1.31, "a": -0.136}, "volume_above_measured_percent": -7.7, "vCPU_hours": 0.014, "longest_run": "Our DFT code, revPBE+D3 relaxation (2 atoms, 7×7×7 k-mesh, 5 steps): 4 s on 4 vCPUs (Intel Xeon)"}, {"method": "rVV10", "program": "VASP 6.6.1", "values": {"volume": 16.67, "a": 5.109}, "minus_measured": {"volume": -0.33, "a": -0.034}, "volume_above_measured_percent": -2.0}, {"method": "vdW-DF-cx", "program": "VASP 6.6.1", "values": {"volume": 16.59, "a": 5.101}, "minus_measured": {"volume": -0.41, "a": -0.042}, "volume_above_measured_percent": -2.4}, {"method": "vdW-DF2", "program": "VASP 6.6.1", "values": {"volume": 17.56, "a": 5.199}, "minus_measured": {"volume": 0.56, "a": 0.056}, "volume_above_measured_percent": 3.3}, {"method": "vdW-DF3-opt2", "program": "VASP 6.6.1", "values": {"volume": 16.35, "a": 5.077}, "minus_measured": {"volume": -0.65, "a": -0.066}, "volume_above_measured_percent": -3.8}], "meta-GGAs": [{"method": "LAK", "program": "VASP 6.6.1", "values": {"volume": 16.96, "a": 5.139}, "minus_measured": {"volume": -0.04, "a": -0.004}, "volume_above_measured_percent": -0.2}, {"method": "MS2", "program": "VASP 6.6.1", "values": {"volume": 16.44, "a": 5.086}, "minus_measured": {"volume": -0.56, "a": -0.057}, "volume_above_measured_percent": -3.3}, {"method": "r²SCAN", "program": "our DFT code", "values": {"volume": 16.7, "a": 5.113}, "minus_measured": {"volume": -0.3, "a": -0.03}, "volume_above_measured_percent": -1.8, "vCPU_hours": 0.021, "longest_run": "Our DFT code, r²SCAN single point with band energies (2 atoms, 7×7×7 k-mesh, bands at 72 k-points): 6 s on 4 vCPUs (Intel Xeon)"}, {"method": "r²SCAN", "program": "VASP 6.6.1", "values": {"volume": 16.76, "a": 5.118}, "minus_measured": {"volume": -0.24, "a": -0.025}, "volume_above_measured_percent": -1.5}, {"method": "r²SCAN", "program": "ABINIT 10.8.3", "values": {"volume": 16.75, "a": 5.117}, "minus_measured": {"volume": -0.25, "a": -0.026}, "volume_above_measured_percent": -1.5}, {"method": "r²SCAN+D3", "program": "our DFT code", "values": {"volume": 16.2, "a": 5.061}, "minus_measured": {"volume": -0.8, "a": -0.082}, "volume_above_measured_percent": -4.7, "vCPU_hours": 0.02, "longest_run": "Our DFT code, r²SCAN+D3 relaxation (2 atoms, 7×7×7 k-mesh, 4 steps): 7 s on 4 vCPUs (Intel Xeon)"}, {"method": "r²SCAN+D4", "program": "our DFT code", "values": {"volume": 16.5, "a": 5.092}, "minus_measured": {"volume": -0.5, "a": -0.051}, "volume_above_measured_percent": -3.0, "vCPU_hours": 0.017, "longest_run": "Our DFT code, r²SCAN+D4 relaxation (2 atoms, 7×7×7 k-mesh, 4 steps): 7 s on 4 vCPUs (Intel Xeon)"}, {"method": "r²SCAN+rVV10", "program": "our DFT code", "values": {"volume": 16.39, "a": 5.08}, "minus_measured": {"volume": -0.61, "a": -0.063}, "volume_above_measured_percent": -3.6, "vCPU_hours": 0.03, "longest_run": "Our DFT code, r²SCAN+rVV10 single point (2 atoms, 7×7×7 k-mesh, spin-polarised): 8 s on 4 vCPUs (Intel Xeon)"}, {"method": "SCAN", "program": "VASP 6.6.1", "values": {"volume": 16.62, "a": 5.104}, "minus_measured": {"volume": -0.38, "a": -0.039}, "volume_above_measured_percent": -2.3}, {"method": "r²SCAN, at 300 K with vibrations", "program": "Our DFT code; the learned potential PET-OMAD; the learned potential PET-MAD; the learned potential PET-OMat", "structure_from": "r²SCAN", "calculation": "quasi-harmonic phonons", "notes": ["Learned potentials only chose its wavevectors and screened its stability."], "values": {"volume": 17.54}, "details": {"volume": "and 16.70 without them"}, "minus_measured": {"volume": 0.54}, "vCPU_hours": 0.2, "longest_run": "Our DFT code, r²SCAN single point (8 atoms, 84 k-points): 32 s on 4 vCPUs (Intel Xeon)"}], "hybrid functionals": [{"method": "B3LYP", "program": "our DFT code", "values": {"volume": 17.34, "a": 5.177}, "minus_measured": {"volume": 0.34, "a": 0.034}, "volume_above_measured_percent": 2.0, "vCPU_hours": 0.24, "longest_run": "Our DFT code, B3LYP relaxation (2 atoms, 5×5×5 k-mesh, 4 steps): 40 s on 16 vCPUs (Intel Xeon)"}, {"method": "HSE06", "program": "our DFT code", "values": {"volume": 16.7, "a": 5.113}, "minus_measured": {"volume": -0.3, "a": -0.03}, "volume_above_measured_percent": -1.8, "vCPU_hours": 0.19, "longest_run": "Our DFT code, HSE06 single point with band energies (2 atoms, 5×5×5 k-mesh, bands at 2 k-points): 22 s on 16 vCPUs (Intel Xeon)"}, {"method": "HSE06", "program": "VASP 6.6.1", "values": {"volume": 16.77, "a": 5.119}, "minus_measured": {"volume": -0.23, "a": -0.024}, "volume_above_measured_percent": -1.4}, {"method": "HSE06+D3", "program": "our DFT code", "values": {"volume": 15.59, "a": 4.996}, "minus_measured": {"volume": -1.41, "a": -0.147}, "volume_above_measured_percent": -8.3, "vCPU_hours": 0.23, "longest_run": "Our DFT code, HSE06 single point with band energies (2 atoms, 6×6×6 k-mesh, bands at 1 k-point): 29 s on 16 vCPUs (Intel Xeon)"}, {"method": "HSEsol", "program": "our DFT code", "values": {"volume": 16.12, "a": 5.052}, "minus_measured": {"volume": -0.88, "a": -0.091}, "volume_above_measured_percent": -5.2, "vCPU_hours": 0.11, "longest_run": "Our DFT code, HSEsol relaxation (2 atoms, 5×5×5 k-mesh, 4 steps): 17 s on 16 vCPUs (Intel Xeon)"}, {"method": "PBE0", "program": "our DFT code", "values": {"volume": 16.7, "a": 5.113}, "minus_measured": {"volume": -0.3, "a": -0.03}, "volume_above_measured_percent": -1.8, "vCPU_hours": 0.23, "longest_run": "Our DFT code, PBE0 relaxation (2 atoms, 5×5×5 k-mesh, 2 steps): 29 s on 16 vCPUs (Intel Xeon)"}, {"method": "r²SCAN0", "program": "our DFT code", "values": {"volume": 16.51, "a": 5.093}, "minus_measured": {"volume": -0.49, "a": -0.05}, "volume_above_measured_percent": -2.9, "vCPU_hours": 0.17, "longest_run": "Our DFT code, r²SCAN0 single point with band energies (2 atoms, 5×5×5 k-mesh, bands at 2 k-points): 17 s on 16 vCPUs (Intel Xeon)"}, {"method": "r²SCANh", "program": "our DFT code", "values": {"volume": 16.65, "a": 5.108}, "minus_measured": {"volume": -0.35, "a": -0.035}, "volume_above_measured_percent": -2.1, "vCPU_hours": 0.13, "longest_run": "Our DFT code, r²SCANh relaxation (2 atoms, 5×5×5 k-mesh, 3 steps): 20 s on 16 vCPUs (Intel Xeon)"}], "quantum Monte Carlo and coupled clusters": [{"method": "AFQMC", "program": "Our DFT code; VASP 6.6.1", "structure_from": "r²SCAN", "calculation": "AFQMC on the volume", "qualified_as": {"volume": "in a supercell of 8 atoms, carried to the infinite crystal by the RPA"}, "uncertainty_of_the_calculation": {"volume": 0.22}, "notes": ["Our DFT code calculated the energy by auxiliary-field quantum Monte Carlo (AFQMC) at 15.11, 16.70 and 18.46 Å³ per atom, in a supercell of 8 atoms at one k-point, with a basis made from PBEsol's orbitals. VASP carried it to the infinite crystal by the random-phase approximation (RPA) on Hartree–Fock orbitals."], "values": {"volume": 16.35}, "minus_measured": {"volume": -0.65}}]}, "without_a_value": [{"methods": ["revTPSS in VASP"], "why": "Our set-up doesn't run it."}, {"methods": ["r²SCAN-L in VASP"], "why": "Our set-up doesn't run it."}, {"methods": ["OFR2 in VASP"], "why": "Our set-up doesn't run it."}]}